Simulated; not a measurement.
{"formula": "AuCl3", "space_group": "P2_1/c", "property": "cell", "units": {"volume": "Å³ per atom", "a": "Å", "b": "Å", "c": "Å", "β": "degrees"}, "notes": ["The measured volume is a single paper's, mostly at room temperature, and other papers' can differ from it by 1 or 2%.", "A calculated cell leaves out zero-point and thermal expansion, unless its method names them.", "The starting structure is a measured one from the Crystallography Open Database, with 16 atoms in the primitive cell.", "The measured cell has been carried to the calculated one's setting, which needn't be its paper's.", "A method without structure_from relaxed the crystal itself. Its time sums all of its runs on this crystal, with any search of magnetic orders. A method with structure_from starts from that ground state, whose runs its time leaves out, and so does one with relaxed_again_from, which then relaxes the crystal by its own method. Runs on elements and free atoms, which many crystals share, are mostly left out too. Machines differ, so like runs' times can differ severalfold. K-points are counted before symmetry."], "notes_on_several_methods": [{"methods": ["MACE-MPA-0 (a learned potential that was trained on PBE), at its own relaxed structure and not DFT's", "PET-MAD (a learned potential that was trained on r²SCAN), at its own relaxed structure and not DFT's", "PET-OMat (a learned potential that was trained on PBE), at its own relaxed structure and not DFT's", "PET-OMATPES (a learned potential that was trained on r²SCAN), at its own relaxed structure and not DFT's"], "note": "If its parts are held together only weakly, the volume can be far off, since the energy then changes little with the gaps between them and no potential has dispersion."}], "caution": "Some of these results are doubtful; see the notes after them.", "measured": [{"quantity": "volume", "value": 26.81, "conditions": "at an unlisted temperature", "source": "Clark et al., Acta Crystallographica, 1958; COD 2310075"}, {"quantity": "a", "value": 6.57, "conditions": "at an unlisted temperature", "source": "Clark et al., Acta Crystallographica, 1958; COD 2310075"}, {"quantity": "b", "value": 11.04, "conditions": "at an unlisted temperature", "source": "Clark et al., Acta Crystallographica, 1958; COD 2310075"}, {"quantity": "c", "value": 6.44, "conditions": "at an unlisted temperature", "source": "Clark et al., Acta Crystallographica, 1958; COD 2310075"}, {"quantity": "β", "value": 113.3, "conditions": "at an unlisted temperature", "source": "Clark et al., Acta Crystallographica, 1958; COD 2310075"}], "calculated": {"learned potentials": [{"method": "MACE-MPA-0 (a learned potential that was trained on PBE), at its own relaxed structure and not DFT's", "program": "UPET 0.3.1; MACE 0.3.16; ASE 3.30", "calculation": "a look by learned potentials", "values": {"volume": 32.22}, "minus_measured": {"volume": 5.41}, "vCPU_hours": 0.39, "longest_run": "The learned potentials MACE-MPA-0, PET-MAD, PET-OMat and PET-OMATPES, relaxation in each (32 atoms): 65 s on 4 vCPUs (AMD EPYC)", "time_is_shared_with": ["PET-MAD", "PET-OMATPES", "PET-OMat"]}, {"method": "PET-MAD (a learned potential that was trained on r²SCAN), at its own relaxed structure and not DFT's", "program": "UPET 0.3.1; MACE 0.3.16; ASE 3.30", "calculation": "a look by learned potentials", "values": {"volume": 27.23}, "minus_measured": {"volume": 0.42}, "vCPU_hours": 0.39, "longest_run": "The learned potentials MACE-MPA-0, PET-MAD, PET-OMat and PET-OMATPES, relaxation in each (32 atoms): 65 s on 4 vCPUs (AMD EPYC)", "time_is_shared_with": ["PET-OMATPES", "PET-OMat", "MACE-MPA-0"]}, {"method": "PET-OMat (a learned potential that was trained on PBE), at its own relaxed structure and not DFT's", "program": "UPET 0.3.1; MACE 0.3.16; ASE 3.30", "calculation": "a look by learned potentials", "values": {"volume": 33.92}, "minus_measured": {"volume": 7.11}, "vCPU_hours": 0.39, "longest_run": "The learned potentials MACE-MPA-0, PET-MAD, PET-OMat and PET-OMATPES, relaxation in each (32 atoms): 65 s on 4 vCPUs (AMD EPYC)", "time_is_shared_with": ["PET-MAD", "PET-OMATPES", "MACE-MPA-0"]}, {"method": "PET-OMATPES (a learned potential that was trained on r²SCAN), at its own relaxed structure and not DFT's", "program": "UPET 0.3.1; MACE 0.3.16; ASE 3.30", "calculation": "a look by learned potentials", "values": {"volume": 27.55}, "minus_measured": {"volume": 0.74}, "vCPU_hours": 0.39, "longest_run": "The learned potentials MACE-MPA-0, PET-MAD, PET-OMat and PET-OMATPES, relaxation in each (32 atoms): 65 s on 4 vCPUs (AMD EPYC)", "time_is_shared_with": ["PET-MAD", "PET-OMat", "MACE-MPA-0"]}], "the local density approximation": [{"method": "LDA", "program": "our DFT code", "values": {"volume": 23.78, "a": 6.133, "b": 10.66, "c": 6.429, "β": 115.16}, "minus_measured": {"volume": -3.03, "a": -0.437, "b": -0.38, "c": -0.011, "β": 1.86}, "volume_above_measured_percent": -11.3, "vCPU_hours": 0.3, "longest_run": "Our DFT code, LDA relaxation (16 atoms, 32 k-points, 11 steps): 34 s on 4 vCPUs (AMD EPYC)"}], "GGAs": [{"method": "AM05", "program": "VASP 6.6.1", "caution": "Some of these results are doubtful; see the notes after them.", "values": {"volume": 69.29}, "minus_measured": {"volume": 42.48}, "volume_above_measured_percent": 158.4}, {"method": "BLYP", "program": "our DFT code", "caution": "Some of these results are doubtful; see the notes after them.", "values": {"volume": 100.65}, "minus_measured": {"volume": 73.84}, "volume_above_measured_percent": 275.4, "vCPU_hours": 1.1, "longest_run": "Our DFT code, BLYP relaxation (16 atoms, 20 k-points, 26 steps): 3.2 min on 4 vCPUs (AMD EPYC)"}, {"method": "PBE", "program": "VASP 6.6.1", "caution": "Some of these results are doubtful; see the notes after them.", "values": {"volume": 34.13, "a": 7.077, "b": 11.934, "c": 7.237, "β": 116.67}, "minus_measured": {"volume": 7.32, "a": 0.507, "b": 0.894, "c": 0.797, "β": 3.37}, "volume_above_measured_percent": 27.3}, {"method": "PBE", "program": "our DFT code", "caution": "Some of these results are doubtful; see the notes after them.", "values": {"volume": 34.33, "a": 7.075, "b": 11.911, "c": 7.316, "β": 117.01}, "minus_measured": {"volume": 7.52, "a": 0.505, "b": 0.871, "c": 0.876, "β": 3.71}, "volume_above_measured_percent": 28.0, "vCPU_hours": 0.3, "longest_run": "Our DFT code, PBE relaxation (16 atoms, 20 k-points, 14 steps): 50 s on 4 vCPUs (AMD EPYC)"}, {"method": "PBEsol", "program": "our DFT code", "values": {"volume": 27.57, "a": 6.508, "b": 11.126, "c": 6.778, "β": 116.01}, "minus_measured": {"volume": 0.76, "a": -0.062, "b": 0.086, "c": 0.338, "β": 2.71}, "volume_above_measured_percent": 2.8, "vCPU_hours": 0.29, "longest_run": "Our DFT code, PBEsol relaxation (16 atoms, 20 k-points, 11 steps): 31 s on 4 vCPUs (AMD EPYC)"}, {"method": "PBEsol", "program": "VASP 6.6.1", "values": {"volume": 27.61, "a": 6.509, "b": 11.134, "c": 6.78, "β": 115.97}, "minus_measured": {"volume": 0.8, "a": -0.061, "b": 0.094, "c": 0.34, "β": 2.67}, "volume_above_measured_percent": 3.0}, {"method": "revPBE", "program": "our DFT code", "caution": "Some of these results are doubtful; see the notes after them.", "values": {"volume": 52.8}, "minus_measured": {"volume": 25.99}, "volume_above_measured_percent": 96.9, "vCPU_hours": 0.39, "longest_run": "Our DFT code, revPBE relaxation (16 atoms, 20 k-points, 22 steps): 1.7 min on 4 vCPUs (AMD EPYC)"}, {"method": "RPBE", "program": "our DFT code", "caution": "Some of these results are doubtful; see the notes after them.", "values": {"volume": 44.71, "a": 7.765, "b": 12.922, "c": 8.067, "β": 117.9}, "minus_measured": {"volume": 17.9, "a": 1.195, "b": 1.882, "c": 1.627, "β": 4.6}, "volume_above_measured_percent": 66.7, "vCPU_hours": 0.35, "longest_run": "Our DFT code, RPBE relaxation (16 atoms, 20 k-points, 19 steps): 68 s on 4 vCPUs (AMD EPYC)"}], "GGAs with dispersion forces": [{"method": "BEEF-vdW", "program": "VASP 6.6.1", "values": {"volume": 31.51, "a": 6.855, "b": 11.665, "c": 6.967, "β": 115.21}, "minus_measured": {"volume": 4.7, "a": 0.285, "b": 0.625, "c": 0.527, "β": 1.91}, "volume_above_measured_percent": 17.5}, {"method": "optB86b-vdW", "program": "VASP 6.6.1", "values": {"volume": 26.1, "a": 6.454, "b": 11.011, "c": 6.41, "β": 113.53}, "minus_measured": {"volume": -0.71, "a": -0.116, "b": -0.029, "c": -0.03, "β": 0.23}, "volume_above_measured_percent": -2.7}, {"method": "optB88-vdW", "program": "VASP 6.6.1", "values": {"volume": 26.28, "a": 6.452, "b": 11.038, "c": 6.458, "β": 113.93}, "minus_measured": {"volume": -0.53, "a": -0.118, "b": -0.002, "c": 0.018, "β": 0.63}, "volume_above_measured_percent": -2.0}, {"method": "PBE+D3", "program": "our DFT code", "values": {"volume": 26.67, "a": 6.481, "b": 11.033, "c": 6.551, "β": 114.36}, "minus_measured": {"volume": -0.14, "a": -0.089, "b": -0.007, "c": 0.111, "β": 1.06}, "volume_above_measured_percent": -0.5, "vCPU_hours": 0.19, "longest_run": "Our DFT code, PBE+D3 relaxation (16 atoms, 20 k-points, 8 steps): 22 s on 4 vCPUs (AMD EPYC)"}, {"method": "rev-vdW-DF2", "program": "VASP 6.6.1", "values": {"volume": 26.33, "a": 6.454, "b": 11.031, "c": 6.485, "β": 114.14}, "minus_measured": {"volume": -0.48, "a": -0.116, "b": -0.009, "c": 0.045, "β": 0.84}, "volume_above_measured_percent": -1.8}, {"method": "revPBE+D3", "program": "our DFT code", "values": {"volume": 25.92, "a": 6.43, "b": 10.986, "c": 6.343, "β": 112.24}, "minus_measured": {"volume": -0.89, "a": -0.14, "b": -0.054, "c": -0.097, "β": -1.06}, "volume_above_measured_percent": -3.3, "vCPU_hours": 0.21, "longest_run": "Our DFT code, revPBE+D3 relaxation (16 atoms, 20 k-points, 9 steps): 26 s on 4 vCPUs (AMD EPYC)"}, {"method": "rVV10", "program": "VASP 6.6.1", "values": {"volume": 25.93, "a": 6.394, "b": 10.992, "c": 6.476, "β": 114.27}, "minus_measured": {"volume": -0.88, "a": -0.176, "b": -0.048, "c": 0.036, "β": 0.97}, "volume_above_measured_percent": -3.3}, {"method": "vdW-DF-cx", "program": "VASP 6.6.1", "values": {"volume": 26.69, "a": 6.563, "b": 11.059, "c": 6.418, "β": 113.55}, "minus_measured": {"volume": -0.12, "a": -0.007, "b": 0.019, "c": -0.022, "β": 0.25}, "volume_above_measured_percent": -0.5}, {"method": "vdW-DF2", "program": "VASP 6.6.1", "values": {"volume": 28.74, "a": 6.602, "b": 11.376, "c": 6.819, "β": 116.12}, "minus_measured": {"volume": 1.93, "a": 0.032, "b": 0.336, "c": 0.379, "β": 2.82}, "volume_above_measured_percent": 7.2}, {"method": "vdW-DF3-opt2", "program": "VASP 6.6.1", "values": {"volume": 25.7, "a": 6.386, "b": 10.952, "c": 6.435, "β": 113.97}, "minus_measured": {"volume": -1.11, "a": -0.184, "b": -0.088, "c": -0.005, "β": 0.67}, "volume_above_measured_percent": -4.1}], "meta-GGAs": [{"method": "LAK", "program": "VASP 6.6.1", "values": {"volume": 26.94, "a": 6.491, "b": 11.024, "c": 6.635, "β": 114.82}, "minus_measured": {"volume": 0.13, "a": -0.079, "b": -0.016, "c": 0.195, "β": 1.52}, "volume_above_measured_percent": 0.5}, {"method": "MS2", "program": "VASP 6.6.1", "values": {"volume": 29.6, "a": 6.86, "b": 11.35, "c": 6.675, "β": 114.35}, "minus_measured": {"volume": 2.79, "a": 0.29, "b": 0.31, "c": 0.235, "β": 1.05}, "volume_above_measured_percent": 10.4}, {"method": "revTPSS", "program": "VASP 6.6.1", "caution": "Some of these results are doubtful; see the notes after them.", "values": {"volume": 39.29, "a": 8.416, "b": 12.14, "c": 6.888, "β": 116.71}, "minus_measured": {"volume": 12.48, "a": 1.846, "b": 1.1, "c": 0.448, "β": 3.41}, "volume_above_measured_percent": 46.5}, {"method": "r²SCAN", "program": "our DFT code", "values": {"volume": 28.0, "a": 6.687, "b": 11.167, "c": 6.555, "β": 113.77}, "minus_measured": {"volume": 1.19, "a": 0.117, "b": 0.127, "c": 0.115, "β": 0.47}, "volume_above_measured_percent": 4.4, "vCPU_hours": 0.45, "longest_run": "Our DFT code, r²SCAN relaxation (16 atoms, 90 k-points, 2 steps): 41 s on 16 vCPUs (Intel Xeon)"}, {"method": "r²SCAN", "program": "VASP 6.6.1", "values": {"volume": 27.95, "a": 6.677, "b": 11.155, "c": 6.563, "β": 113.83}, "minus_measured": {"volume": 1.14, "a": 0.107, "b": 0.115, "c": 0.123, "β": 0.53}, "volume_above_measured_percent": 4.2}, {"method": "r²SCAN", "program": "ABINIT 10.8.3", "values": {"volume": 27.85, "a": 6.648, "b": 11.153, "c": 6.561, "β": 113.68}, "minus_measured": {"volume": 1.04, "a": 0.078, "b": 0.113, "c": 0.121, "β": 0.38}, "volume_above_measured_percent": 3.8}, {"method": "r²SCAN+D3", "program": "our DFT code", "values": {"volume": 26.16, "a": 6.493, "b": 10.987, "c": 6.37, "β": 112.9}, "minus_measured": {"volume": -0.65, "a": -0.077, "b": -0.053, "c": -0.07, "β": -0.4}, "volume_above_measured_percent": -2.4, "vCPU_hours": 0.44, "longest_run": "Our DFT code, r²SCAN+D3 relaxation (16 atoms, 18 k-points, 4 steps): 24 s on 16 vCPUs (Intel Xeon)"}, {"method": "r²SCAN+D4", "program": "our DFT code", "values": {"volume": 26.51, "a": 6.527, "b": 11.022, "c": 6.41, "β": 113.11}, "minus_measured": {"volume": -0.3, "a": -0.043, "b": -0.018, "c": -0.03, "β": -0.19}, "volume_above_measured_percent": -1.1, "vCPU_hours": 0.4, "longest_run": "Our DFT code, r²SCAN+D4 relaxation (16 atoms, 18 k-points, 5 steps): 26 s on 16 vCPUs (Intel Xeon)"}, {"method": "r²SCAN+rVV10", "program": "our DFT code", "values": {"volume": 25.63, "a": 6.447, "b": 10.945, "c": 6.273, "β": 112.12}, "minus_measured": {"volume": -1.18, "a": -0.123, "b": -0.095, "c": -0.167, "β": -1.18}, "volume_above_measured_percent": -4.4, "vCPU_hours": 0.33, "longest_run": "Our DFT code, r²SCAN+rVV10 single point (16 atoms, 20 k-points, spin-polarised): 16 s on 4 vCPUs (AMD EPYC)"}, {"method": "r²SCAN-L", "program": "VASP 6.6.1", "values": {"volume": 27.64, "a": 6.586, "b": 11.159, "c": 6.532, "β": 112.89}, "minus_measured": {"volume": 0.83, "a": 0.016, "b": 0.119, "c": 0.092, "β": -0.41}, "volume_above_measured_percent": 3.1}, {"method": "SCAN", "program": "VASP 6.6.1", "values": {"volume": 27.3, "a": 6.61, "b": 11.163, "c": 6.458, "β": 113.55}, "minus_measured": {"volume": 0.49, "a": 0.04, "b": 0.123, "c": 0.018, "β": 0.25}, "volume_above_measured_percent": 1.8}], "hybrid functionals": [{"method": "B3LYP", "program": "our DFT code", "caution": "Some of these results are doubtful; see the notes after them.", "values": {"volume": 57.64}, "minus_measured": {"volume": 30.83}, "volume_above_measured_percent": 115.0, "vCPU_hours": 1.8, "longest_run": "Our DFT code, B3LYP relaxation (16 atoms, 12 k-points, 22 steps): 3.8 min on 16 vCPUs (AMD EPYC)"}, {"method": "HSE06", "program": "our DFT code", "caution": "Some of these results are doubtful; see the notes after them.", "values": {"volume": 33.55, "a": 7.25, "b": 11.774, "c": 6.968, "β": 115.51}, "minus_measured": {"volume": 6.74, "a": 0.68, "b": 0.734, "c": 0.528, "β": 2.21}, "volume_above_measured_percent": 25.1, "vCPU_hours": 1.3, "longest_run": "Our DFT code, HSE06 relaxation (16 atoms, 12 k-points, 9 steps): 51 s on 16 vCPUs (AMD EPYC)"}, {"method": "HSE06", "program": "VASP 6.6.1", "caution": "Some of these results are doubtful; see the notes after them.", "values": {"volume": 33.71, "a": 7.272, "b": 11.755, "c": 7.017, "β": 115.96}, "minus_measured": {"volume": 6.9, "a": 0.702, "b": 0.715, "c": 0.577, "β": 2.66}, "volume_above_measured_percent": 25.7}, {"method": "HSE06+D3", "program": "our DFT code", "values": {"volume": 26.11, "a": 6.506, "b": 10.872, "c": 6.476, "β": 114.2}, "minus_measured": {"volume": -0.7, "a": -0.064, "b": -0.168, "c": 0.036, "β": 0.9}, "volume_above_measured_percent": -2.6, "vCPU_hours": 1.4, "longest_run": "Our DFT code, HSE06+D3 relaxation (16 atoms, 20 k-points, 8 steps): 90 s on 16 vCPUs (Intel Xeon)"}, {"method": "HSEsol", "program": "our DFT code", "values": {"volume": 28.63, "a": 6.828, "b": 11.162, "c": 6.624, "β": 114.85}, "minus_measured": {"volume": 1.82, "a": 0.258, "b": 0.122, "c": 0.184, "β": 1.55}, "volume_above_measured_percent": 6.8, "vCPU_hours": 2.5, "longest_run": "Our DFT code, HSEsol relaxation (16 atoms, 12 k-points, 8 steps): 5.7 min on 16 vCPUs (AMD EPYC)"}, {"method": "PBE0", "program": "our DFT code", "caution": "Some of these results are doubtful; see the notes after them.", "values": {"volume": 33.67, "a": 7.289, "b": 11.764, "c": 6.953, "β": 115.35}, "minus_measured": {"volume": 6.86, "a": 0.719, "b": 0.724, "c": 0.513, "β": 2.05}, "volume_above_measured_percent": 25.6, "vCPU_hours": 1.7, "longest_run": "Our DFT code, PBE0 relaxation (16 atoms, 12 k-points, 11 steps): 3.3 min on 16 vCPUs (Intel Xeon)"}, {"method": "r²SCAN0", "program": "our DFT code", "values": {"volume": 28.41, "a": 6.779, "b": 11.14, "c": 6.589, "β": 113.98}, "minus_measured": {"volume": 1.6, "a": 0.209, "b": 0.1, "c": 0.149, "β": 0.68}, "volume_above_measured_percent": 6.0, "vCPU_hours": 0.88, "longest_run": "Our DFT code, r²SCAN0 relaxation (16 atoms, 12 k-points, 9 steps): 62 s on 16 vCPUs (AMD EPYC)"}, {"method": "r²SCANh", "program": "our DFT code", "values": {"volume": 28.2, "a": 6.733, "b": 11.158, "c": 6.568, "β": 113.9}, "minus_measured": {"volume": 1.39, "a": 0.163, "b": 0.118, "c": 0.128, "β": 0.6}, "volume_above_measured_percent": 5.2, "vCPU_hours": 0.79, "longest_run": "Our DFT code, r²SCANh relaxation (16 atoms, 12 k-points, 7 steps): 48 s on 16 vCPUs (Intel Xeon)"}]}, "without_a_value": [{"methods": ["OFR2 in VASP"], "why": "Our set-up doesn't run it."}], "notes_on_the_results": {"notes_on_several_methods": [{"methods": ["AM05", "BLYP", "PBE", "revPBE", "RPBE", "revTPSS", "B3LYP"], "note": "Its relaxation moved far from the starting structure, so its bonding may differ from the real crystal's."}, {"methods": ["AM05", "BLYP", "PBE", "revPBE", "RPBE", "revTPSS", "B3LYP", "HSE06", "PBE0"], "note": "Its layers, chains or molecules are all but unbound in this functional, so its volume probably depends on where the relaxation stopped."}]}}